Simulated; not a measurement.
{"formula": "GdPd3", "space_group": "Pm-3m", "property": "cell", "units": {"volume": "Å³ per atom", "a": "Å"}, "notes": ["The measured volume is a single paper's, mostly at room temperature, and other papers' can differ from it by 1 or 2%.", "A calculated cell leaves out zero-point and thermal expansion, unless its method names them.", "The starting structure is a measured one from the Crystallography Open Database, with 4 atoms in the primitive cell.", "Each ground state has the lowest of a few collinear magnetic orders, which needn't be the real crystal's.", "A method without structure_from relaxed the crystal itself. Its time sums all of its runs on this crystal, with any search of magnetic orders. A method with structure_from starts from that ground state, whose runs its time leaves out, and so does one with relaxed_again_from, which then relaxes the crystal by its own method. Runs on elements and free atoms, which many crystals share, are mostly left out too. Machines differ, so like runs' times can differ severalfold. K-points are counted before symmetry."], "measured": [{"quantity": "volume", "value": 16.98, "conditions": "at an unlisted temperature", "source": "Pramana, Journal of Physics 22, 329, 1984; COD 1522422"}, {"quantity": "a", "value": 4.08, "conditions": "at an unlisted temperature", "source": "Pramana, Journal of Physics 22, 329, 1984; COD 1522422"}], "calculated": {"learned potentials": [{"method": "MACE-MPA-0 (a learned potential that was trained on PBE), at its own relaxed structure and not DFT's", "program": "UPET 0.3.1; MACE 0.3.16; ASE 3.30", "calculation": "a look by learned potentials", "values": {"volume": 18.14}, "minus_measured": {"volume": 1.16}, "vCPU_hours": 0.24, "longest_run": "The learned potentials MACE-MPA-0, PET-MAD, PET-OMat and PET-OMATPES, relaxation in each (1 atom): 24 s on 4 vCPUs (AMD EPYC)", "time_is_shared_with": ["PET-OMATPES", "PET-OMat"]}, {"method": "PET-OMat (a learned potential that was trained on PBE), at its own relaxed structure and not DFT's", "program": "UPET 0.3.1; MACE 0.3.16; ASE 3.30", "calculation": "a look by learned potentials", "values": {"volume": 17.87}, "minus_measured": {"volume": 0.89}, "vCPU_hours": 0.24, "longest_run": "The learned potentials MACE-MPA-0, PET-MAD, PET-OMat and PET-OMATPES, relaxation in each (1 atom): 24 s on 4 vCPUs (AMD EPYC)", "time_is_shared_with": ["PET-OMATPES", "MACE-MPA-0"]}, {"method": "PET-OMATPES (a learned potential that was trained on r²SCAN), at its own relaxed structure and not DFT's", "program": "UPET 0.3.1; MACE 0.3.16; ASE 3.30", "calculation": "a look by learned potentials", "values": {"volume": 17.45}, "minus_measured": {"volume": 0.47}, "vCPU_hours": 0.24, "longest_run": "The learned potentials MACE-MPA-0, PET-MAD, PET-OMat and PET-OMATPES, relaxation in each (1 atom): 24 s on 4 vCPUs (AMD EPYC)", "time_is_shared_with": ["PET-OMat", "MACE-MPA-0"]}], "the local density approximation": [{"method": "LDA", "program": "our DFT code", "values": {"volume": 16.37, "a": 4.03}, "minus_measured": {"volume": -0.61, "a": -0.05}, "volume_above_measured_percent": -3.6, "magnetic_order": "antiferromagnetic, undecided", "vCPU_hours": 0.13, "longest_run": "Our DFT code, LDA single point with band energies (8 atoms, 12×12×12 k-mesh, bands at 72 k-points, spin-polarised): 36 s on 4 vCPUs (AMD EPYC)"}], "GGAs": [{"method": "AM05", "program": "VASP 6.6.1", "values": {"volume": 16.86, "a": 4.07}, "minus_measured": {"volume": -0.12, "a": -0.01}, "volume_above_measured_percent": -0.7, "magnetic_order": "antiferromagnetic, undecided"}, {"method": "BLYP", "program": "our DFT code", "values": {"volume": 18.96, "a": 4.233}, "minus_measured": {"volume": 1.98, "a": 0.153}, "volume_above_measured_percent": 11.7, "magnetic_order": "antiferromagnetic, undecided", "vCPU_hours": 0.14, "longest_run": "Our DFT code, BLYP single point with band energies (8 atoms, 11×11×11 k-mesh, bands at 68 k-points, spin-polarised): 31 s on 4 vCPUs (AMD EPYC)"}, {"method": "PBE", "program": "VASP 6.6.1", "values": {"volume": 17.86, "a": 4.149}, "minus_measured": {"volume": 0.88, "a": 0.069}, "volume_above_measured_percent": 5.2, "magnetic_order": "antiferromagnetic, undecided"}, {"method": "PBE", "program": "our DFT code", "values": {"volume": 17.86, "a": 4.149}, "minus_measured": {"volume": 0.88, "a": 0.069}, "volume_above_measured_percent": 5.2, "magnetic_order": "antiferromagnetic, undecided", "vCPU_hours": 0.13, "longest_run": "Our DFT code, PBE single point (8 atoms, 12×12×12 k-mesh, spin-polarised): 34 s on 4 vCPUs (AMD EPYC)"}, {"method": "PBEsol", "program": "our DFT code", "values": {"volume": 16.9, "a": 4.073}, "minus_measured": {"volume": -0.08, "a": -0.007}, "volume_above_measured_percent": -0.5, "magnetic_order": "antiferromagnetic, undecided", "vCPU_hours": 0.14, "longest_run": "Our DFT code, PBEsol single point with band energies (8 atoms, 12×12×12 k-mesh, bands at 72 k-points, spin-polarised): 34 s on 4 vCPUs (AMD EPYC)"}, {"method": "PBEsol", "program": "VASP 6.6.1", "values": {"volume": 16.9, "a": 4.074}, "minus_measured": {"volume": -0.08, "a": -0.006}, "volume_above_measured_percent": -0.5, "magnetic_order": "antiferromagnetic, undecided"}, {"method": "revPBE", "program": "our DFT code", "values": {"volume": 18.26, "a": 4.18}, "minus_measured": {"volume": 1.28, "a": 0.1}, "volume_above_measured_percent": 7.5, "magnetic_order": "antiferromagnetic, undecided", "vCPU_hours": 0.14, "longest_run": "Our DFT code, revPBE single point (8 atoms, 11×11×11 k-mesh, spin-polarised): 31 s on 4 vCPUs (AMD EPYC)"}, {"method": "RPBE", "program": "our DFT code", "values": {"volume": 18.43, "a": 4.193}, "minus_measured": {"volume": 1.45, "a": 0.113}, "volume_above_measured_percent": 8.5, "magnetic_order": "antiferromagnetic, undecided", "vCPU_hours": 0.14, "longest_run": "Our DFT code, RPBE single point with band energies (8 atoms, 11×11×11 k-mesh, bands at 68 k-points, spin-polarised): 32 s on 4 vCPUs (AMD EPYC)"}], "GGAs with dispersion forces": [{"method": "BEEF-vdW", "program": "VASP 6.6.1", "values": {"volume": 18.37, "a": 4.189}, "minus_measured": {"volume": 1.39, "a": 0.109}, "volume_above_measured_percent": 8.2, "magnetic_order": "antiferromagnetic, undecided"}, {"method": "optB86b-vdW", "program": "VASP 6.6.1", "values": {"volume": 17.3, "a": 4.105}, "minus_measured": {"volume": 0.32, "a": 0.025}, "volume_above_measured_percent": 1.9, "magnetic_order": "antiferromagnetic, undecided"}, {"method": "optB88-vdW", "program": "VASP 6.6.1", "values": {"volume": 17.72, "a": 4.139}, "minus_measured": {"volume": 0.74, "a": 0.059}, "volume_above_measured_percent": 4.4, "magnetic_order": "antiferromagnetic, undecided"}, {"method": "PBE+D3", "program": "our DFT code", "values": {"volume": 17.05, "a": 4.086}, "minus_measured": {"volume": 0.07, "a": 0.006}, "volume_above_measured_percent": 0.4, "magnetic_order": "antiferromagnetic, undecided", "vCPU_hours": 0.13, "longest_run": "Our DFT code, PBE+D3 single point (8 atoms, 12×12×12 k-mesh, spin-polarised): 38 s on 4 vCPUs (AMD EPYC)"}, {"method": "rev-vdW-DF2", "program": "VASP 6.6.1", "values": {"volume": 17.39, "a": 4.113}, "minus_measured": {"volume": 0.41, "a": 0.033}, "volume_above_measured_percent": 2.4, "magnetic_order": "antiferromagnetic, undecided"}, {"method": "revPBE+D3", "program": "our DFT code", "values": {"volume": 16.72, "a": 4.059}, "minus_measured": {"volume": -0.26, "a": -0.021}, "volume_above_measured_percent": -1.6, "magnetic_order": "antiferromagnetic, undecided", "vCPU_hours": 0.13, "longest_run": "Our DFT code, revPBE+D3 single point (8 atoms, 12×12×12 k-mesh, spin-polarised): 33 s on 4 vCPUs (AMD EPYC)"}, {"method": "rVV10", "program": "VASP 6.6.1", "values": {"volume": 18.23, "a": 4.177}, "minus_measured": {"volume": 1.25, "a": 0.097}, "volume_above_measured_percent": 7.3, "magnetic_order": "antiferromagnetic, undecided"}, {"method": "vdW-DF-cx", "program": "VASP 6.6.1", "values": {"volume": 17.01, "a": 4.083}, "minus_measured": {"volume": 0.03, "a": 0.003}, "volume_above_measured_percent": 0.2, "magnetic_order": "antiferromagnetic, undecided"}, {"method": "vdW-DF2", "program": "VASP 6.6.1", "values": {"volume": 19.69, "a": 4.287}, "minus_measured": {"volume": 2.71, "a": 0.207}, "volume_above_measured_percent": 16.0, "magnetic_order": "ferromagnetic, undecided"}, {"method": "vdW-DF3-opt2", "program": "VASP 6.6.1", "values": {"volume": 17.32, "a": 4.107}, "minus_measured": {"volume": 0.34, "a": 0.027}, "volume_above_measured_percent": 2.0, "magnetic_order": "antiferromagnetic, undecided"}], "meta-GGAs": [{"method": "LAK", "program": "VASP 6.6.1", "values": {"volume": 18.78, "a": 4.219}, "minus_measured": {"volume": 1.8, "a": 0.139}, "volume_above_measured_percent": 10.6, "magnetic_order": "ferromagnetic, undecided"}, {"method": "r²SCAN", "program": "our DFT code", "values": {"volume": 17.42, "a": 4.115}, "minus_measured": {"volume": 0.44, "a": 0.035}, "volume_above_measured_percent": 2.6, "magnetic_order": "antiferromagnetic, undecided", "vCPU_hours": 0.3, "longest_run": "Our DFT code, r²SCAN single point (8 atoms, 1,728 k-points, spin-polarised): 31 s on 16 vCPUs (Intel Xeon)"}, {"method": "r²SCAN", "program": "VASP 6.6.1", "values": {"volume": 17.43, "a": 4.116}, "minus_measured": {"volume": 0.45, "a": 0.036}, "volume_above_measured_percent": 2.6, "magnetic_order": "ferromagnetic, undecided"}, {"method": "r²SCAN", "program": "ABINIT 10.8.3", "values": {"volume": 17.58, "a": 4.127}, "minus_measured": {"volume": 0.6, "a": 0.047}, "volume_above_measured_percent": 3.5, "magnetic_order": "ferromagnetic, undecided"}, {"method": "r²SCAN+D3", "program": "our DFT code", "values": {"volume": 17.06, "a": 4.087}, "minus_measured": {"volume": 0.08, "a": 0.007}, "volume_above_measured_percent": 0.5, "magnetic_order": "antiferromagnetic, undecided", "vCPU_hours": 0.24, "longest_run": "Our DFT code, r²SCAN+D3 single point (8 atoms, 1,728 k-points, spin-polarised): 23 s on 16 vCPUs (Intel Xeon)"}, {"method": "r²SCAN+D4", "program": "our DFT code", "values": {"volume": 17.26, "a": 4.102}, "minus_measured": {"volume": 0.28, "a": 0.022}, "volume_above_measured_percent": 1.7, "magnetic_order": "antiferromagnetic, undecided", "vCPU_hours": 0.41, "longest_run": "Our DFT code, r²SCAN+D4 single point with band energies (8 atoms, 1,728 k-points, bands at 163 k-points, spin-polarised): 52 s on 16 vCPUs (Intel Xeon)"}, {"method": "r²SCAN+rVV10", "program": "our DFT code", "values": {"volume": 17.14, "a": 4.093}, "minus_measured": {"volume": 0.16, "a": 0.013}, "volume_above_measured_percent": 1.0, "magnetic_order": "antiferromagnetic, undecided", "vCPU_hours": 0.27, "longest_run": "Our DFT code, r²SCAN+rVV10 single point with band energies (8 atoms, 1,728 k-points, bands at 163 k-points, spin-polarised): 27 s on 16 vCPUs (Intel Xeon)"}], "hybrid functionals": [{"method": "B3LYP", "program": "our DFT code", "values": {"volume": 18.45, "a": 4.195}, "minus_measured": {"volume": 1.47, "a": 0.115}, "volume_above_measured_percent": 8.7, "magnetic_order": "ferromagnetic, undecided", "vCPU_hours": 28, "longest_run": "Our DFT code, B3LYP relaxation (8 atoms, 250 k-points, spin-polarised, 6 steps): 36 min on 32 vCPUs (Intel Xeon)"}, {"method": "HSE06", "program": "our DFT code", "values": {"volume": 17.5, "a": 4.121}, "minus_measured": {"volume": 0.52, "a": 0.041}, "volume_above_measured_percent": 3.1, "magnetic_order": "ferromagnetic, undecided", "vCPU_hours": 11, "longest_run": "Our DFT code, HSE06 relaxation (8 atoms, 250 k-points, spin-polarised, 4 steps): 15 min on 32 vCPUs (Intel Xeon)"}, {"method": "HSE06+D3", "program": "our DFT code", "values": {"volume": 16.46, "a": 4.038}, "minus_measured": {"volume": -0.52, "a": -0.042}, "volume_above_measured_percent": -3.1, "magnetic_order": "ferromagnetic, undecided", "vCPU_hours": 12, "longest_run": "Our DFT code, HSE06+D3 relaxation (8 atoms, 250 k-points, spin-polarised, 5 steps): 13 min on 32 vCPUs (Intel Xeon)"}, {"method": "HSEsol", "program": "our DFT code", "values": {"volume": 16.88, "a": 4.072}, "minus_measured": {"volume": -0.1, "a": -0.008}, "volume_above_measured_percent": -0.6, "magnetic_order": "ferromagnetic, undecided", "vCPU_hours": 14, "longest_run": "Our DFT code, HSEsol relaxation (8 atoms, 250 k-points, spin-polarised, 5 steps): 15 min on 32 vCPUs (AMD EPYC)"}, {"method": "PBE0", "program": "our DFT code", "values": {"volume": 17.52, "a": 4.123}, "minus_measured": {"volume": 0.54, "a": 0.043}, "volume_above_measured_percent": 3.2, "magnetic_order": "ferromagnetic, undecided", "vCPU_hours": 12, "longest_run": "Our DFT code, PBE0 single point (8 atoms, 250 k-points, spin-polarised): 11 min on 32 vCPUs (Intel Xeon)"}, {"method": "r²SCAN0", "program": "our DFT code", "values": {"volume": 17.3, "a": 4.105}, "minus_measured": {"volume": 0.32, "a": 0.025}, "volume_above_measured_percent": 1.9, "magnetic_order": "ferromagnetic, undecided", "vCPU_hours": 8.0, "longest_run": "Our DFT code, r²SCAN0 relaxation (8 atoms, 250 k-points, spin-polarised, 4 steps): 6.8 min on 32 vCPUs (AMD EPYC)"}, {"method": "r²SCANh", "program": "our DFT code", "values": {"volume": 17.36, "a": 4.11}, "minus_measured": {"volume": 0.38, "a": 0.03}, "volume_above_measured_percent": 2.2, "magnetic_order": "ferromagnetic, undecided", "vCPU_hours": 6.0, "longest_run": "Our DFT code, r²SCANh relaxation (8 atoms, 250 k-points, spin-polarised, 4 steps): 5.0 min on 32 vCPUs (AMD EPYC)"}]}, "without_a_value": [{"methods": ["SCAN in VASP"], "why": "Our set-up doesn't run it."}, {"methods": ["revTPSS in VASP"], "why": "Our set-up doesn't run it."}, {"methods": ["MS2 in VASP"], "why": "Our set-up doesn't run it."}, {"methods": ["r²SCAN-L in VASP"], "why": "Our set-up doesn't run it."}, {"methods": ["OFR2 in VASP"], "why": "Our set-up doesn't run it."}]}